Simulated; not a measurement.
{"formula": "BaZrO3", "space_group": "Pm-3m", "property": "heat capacity and entropy", "units": {"heat capacity": "J/(K·mol of atoms)", "standard entropy": "J/(K·mol of atoms)"}, "notes": ["A measured heat capacity is at constant pressure, and so tends to lie above one at constant volume. It also includes any share of the spins and of the conduction electrons.", "A measured entropy includes any share of the spins and of the conduction electrons, and what expansion adds, which a value at a fixed volume leaves out.", "The starting structure is a measured one from the Crystallography Open Database, with 5 atoms in the primitive cell.", "A method without structure_from relaxed the crystal itself. Its time sums all of its runs on this crystal, with any search of magnetic orders. A method with structure_from starts from that ground state, whose runs its time leaves out, and so does one with relaxed_again_from, which then relaxes the crystal by its own method. Runs on elements and free atoms, which many crystals share, are mostly left out too. Machines differ, so like runs' times can differ severalfold. K-points are counted before symmetry."], "measured": [{"quantity": "heat capacity", "value": 21.4, "conditions": "at 298 K, by adiabatic calorimetry", "source": "Ahrens and Maier, Thermochimica Acta, 2006"}, {"quantity": "standard entropy", "value": 25.1, "conditions": "at 298 K, by adiabatic calorimetry", "source": "Ahrens and Maier, Thermochimica Acta, 2006"}], "calculated": {"learned potentials": [{"method": "PET-OMat", "program": "the learned potential PET-OMat", "relaxed_again_from": "r²SCAN", "calculation": "harmonic phonons in a learned potential", "qualified_as": {"heat capacity": "harmonic, at constant volume, on a structure that the potential relaxed and DFT didn't, at 298 K", "standard entropy": "harmonic, on a structure that the potential relaxed and DFT didn't, at 298 K"}, "values": {"heat capacity": 21.1, "standard entropy": 26.3}, "minus_measured": {"heat capacity": -0.3, "standard entropy": 1.2}, "vCPU_hours": 0.028, "longest_run": "phonopy, phonon spectrum and thermal properties from given force constants (5 atoms): 1 s on 4 vCPUs (Intel Xeon)"}]}, "without_a_value": [{"methods": ["harmonic phonons (functional: r2SCAN), on r²SCAN", "harmonic phonons (functional: PBEsol), on r²SCAN", "harmonic phonons in a learned potential (potential: PET-MAD), on r²SCAN", "harmonic phonons in a learned potential (potential: PET-OMAD), on r²SCAN"], "why": "It ran, and gave no value of this that we count. Its report says: The following don't count as values, since they need every mode to be real."}]}